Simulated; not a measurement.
{"formula": "Gd", "space_group": "P6_3/mmc", "property": "cell", "units": {"volume": "Å³ per atom", "a": "Å", "c": "Å"}, "notes": ["The measured volume is a single paper's, mostly at room temperature, and other papers' can differ from it by 1 or 2%.", "A calculated cell leaves out zero-point and thermal expansion, unless its method names them.", "The starting structure is a measured one from the Crystallography Open Database, with 2 atoms in the primitive cell.", "Each ground state has the lowest of a few collinear magnetic orders, which needn't be the real crystal's.", "A method without structure_from relaxed the crystal itself. Its time sums all of its runs on this crystal, with any search of magnetic orders. A method with structure_from starts from that ground state, whose runs its time leaves out, and so does one with relaxed_again_from, which then relaxes the crystal by its own method. Runs on elements and free atoms, which many crystals share, are mostly left out too. Machines differ, so like runs' times can differ severalfold. K-points are counted before symmetry."], "measured": [{"quantity": "volume", "value": 33.11, "conditions": "at an unlisted temperature", "source": "Spedding et al., Acta Crystallographica, 1956; COD 9010991"}, {"quantity": "a", "value": 3.636, "conditions": "at an unlisted temperature", "source": "Spedding et al., Acta Crystallographica, 1956; COD 9010991"}, {"quantity": "c", "value": 5.783, "conditions": "at an unlisted temperature", "source": "Spedding et al., Acta Crystallographica, 1956; COD 9010991"}], "calculated": {"the local density approximation": [{"method": "LDA", "program": "our DFT code", "values": {"volume": 28.91, "a": 3.478, "c": 5.517}, "minus_measured": {"volume": -4.2, "a": -0.158, "c": -0.266}, "volume_above_measured_percent": -12.7, "magnetic_order": "antiferromagnetic", "vCPU_hours": 0.61, "longest_run": "Our DFT code, LDA relaxation (2 atoms, 4,332 k-points, spin-polarised, 3 steps): 2.2 min on 4 vCPUs (Intel Xeon)"}], "GGAs": [{"method": "AM05", "program": "VASP 6.6.1", "values": {"volume": 31.19, "a": 3.562, "c": 5.677}, "minus_measured": {"volume": -1.92, "a": -0.074, "c": -0.106}, "volume_above_measured_percent": -5.8, "magnetic_order": "antiferromagnetic"}, {"method": "BLYP", "program": "our DFT code", "values": {"volume": 34.19, "a": 3.676, "c": 5.844}, "minus_measured": {"volume": 1.08, "a": 0.04, "c": 0.061}, "volume_above_measured_percent": 3.3, "magnetic_order": "antiferromagnetic", "vCPU_hours": 0.68, "longest_run": "Our DFT code, BLYP relaxation (2 atoms, 3,888 k-points, spin-polarised, 3 steps): 2.0 min on 4 vCPUs (Intel Xeon)"}, {"method": "PBE", "program": "our DFT code", "values": {"volume": 32.89, "a": 3.618, "c": 5.802}, "minus_measured": {"volume": -0.22, "a": -0.018, "c": 0.019}, "volume_above_measured_percent": -0.7, "magnetic_order": "antiferromagnetic", "vCPU_hours": 0.64, "longest_run": "Our DFT code, PBE relaxation (2 atoms, 3,888 k-points, spin-polarised, 4 steps): 80 s on 4 vCPUs (Intel Xeon)"}, {"method": "PBEsol", "program": "our DFT code", "values": {"volume": 30.64, "a": 3.539, "c": 5.651}, "minus_measured": {"volume": -2.47, "a": -0.097, "c": -0.132}, "volume_above_measured_percent": -7.4, "magnetic_order": "antiferromagnetic", "vCPU_hours": 0.64, "longest_run": "Our DFT code, PBEsol relaxation (2 atoms, 4,332 k-points, spin-polarised, 3 steps): 2.1 min on 4 vCPUs (Intel Xeon)"}, {"method": "revPBE", "program": "our DFT code", "values": {"volume": 34.89, "a": 3.691, "c": 5.915}, "minus_measured": {"volume": 1.78, "a": 0.055, "c": 0.132}, "volume_above_measured_percent": 5.4, "magnetic_order": "ferromagnetic, undecided", "vCPU_hours": 1.1, "longest_run": "Our DFT code, revPBE relaxation (2 atoms, 1,764 k-points, spin-polarised, 4 steps): 84 s on 4 vCPUs (Intel Xeon)"}, {"method": "RPBE", "program": "our DFT code", "values": {"volume": 35.38, "a": 3.707, "c": 5.946}, "minus_measured": {"volume": 2.27, "a": 0.071, "c": 0.163}, "volume_above_measured_percent": 6.9, "magnetic_order": "ferromagnetic, undecided", "vCPU_hours": 1.9, "longest_run": "Our DFT code, RPBE relaxation (8 atoms, 1,200 k-points, spin-polarised, 3 steps): 2.5 min on 16 vCPUs (AMD EPYC)"}, {"method": "PBEsol, at 300 K with vibrations, on the crystal relaxed again in that", "program": "Our DFT code; the learned potential PET-OMat", "relaxed_again_from": "r²SCAN", "calculation": "quasi-harmonic phonons", "magnetic_order_of_its_ground_state": "ferromagnetic", "notes": ["Learned potentials only chose its wavevectors and screened its stability."], "values": {"volume": 31.55}, "details": {"volume": "and 31.36 without them"}, "minus_measured": {"volume": -1.56}, "vCPU_hours": 18, "longest_run": "Our DFT code, PBEsol single point (12 atoms, 90 k-points, spin-polarised): 3.4 min on 16 vCPUs (Intel Xeon)"}], "GGAs with dispersion forces": [{"method": "BEEF-vdW", "program": "VASP 6.6.1", "values": {"volume": 33.73, "a": 3.646, "c": 5.858}, "minus_measured": {"volume": 0.62, "a": 0.01, "c": 0.075}, "volume_above_measured_percent": 1.9, "magnetic_order": "antiferromagnetic, undecided"}, {"method": "optB86b-vdW", "program": "VASP 6.6.1", "values": {"volume": 31.42, "a": 3.57, "c": 5.695}, "minus_measured": {"volume": -1.69, "a": -0.066, "c": -0.088}, "volume_above_measured_percent": -5.1, "magnetic_order": "antiferromagnetic"}, {"method": "optB88-vdW", "program": "VASP 6.6.1", "values": {"volume": 31.88, "a": 3.587, "c": 5.723}, "minus_measured": {"volume": -1.23, "a": -0.049, "c": -0.06}, "volume_above_measured_percent": -3.7, "magnetic_order": "antiferromagnetic"}, {"method": "PBE+D3", "program": "our DFT code", "values": {"volume": 30.73, "a": 3.54, "c": 5.666}, "minus_measured": {"volume": -2.38, "a": -0.096, "c": -0.117}, "volume_above_measured_percent": -7.2, "magnetic_order": "antiferromagnetic", "vCPU_hours": 0.6, "longest_run": "Our DFT code, PBE+D3 relaxation (2 atoms, 1,764 k-points, spin-polarised, 4 steps): 91 s on 4 vCPUs (Intel Xeon)"}, {"method": "rev-vdW-DF2", "program": "VASP 6.6.1", "values": {"volume": 31.62, "a": 3.578, "c": 5.706}, "minus_measured": {"volume": -1.49, "a": -0.058, "c": -0.077}, "volume_above_measured_percent": -4.5, "magnetic_order": "antiferromagnetic"}, {"method": "revPBE+D3", "program": "our DFT code", "values": {"volume": 30.2, "a": 3.517, "c": 5.637}, "minus_measured": {"volume": -2.91, "a": -0.119, "c": -0.146}, "volume_above_measured_percent": -8.8, "magnetic_order": "antiferromagnetic", "vCPU_hours": 0.74, "longest_run": "Our DFT code, revPBE+D3 relaxation (2 atoms, 4,332 k-points, spin-polarised, 4 steps): 3.0 min on 4 vCPUs (Intel Xeon)"}, {"method": "rVV10", "program": "VASP 6.6.1", "values": {"volume": 32.55, "a": 3.611, "c": 5.765}, "minus_measured": {"volume": -0.56, "a": -0.025, "c": -0.018}, "volume_above_measured_percent": -1.7, "magnetic_order": "antiferromagnetic"}, {"method": "vdW-DF-cx", "program": "VASP 6.6.1", "values": {"volume": 30.9, "a": 3.55, "c": 5.663}, "minus_measured": {"volume": -2.21, "a": -0.086, "c": -0.12}, "volume_above_measured_percent": -6.7, "magnetic_order": "antiferromagnetic"}, {"method": "vdW-DF2", "program": "VASP 6.6.1", "values": {"volume": 34.93, "a": 3.697, "c": 5.901}, "minus_measured": {"volume": 1.82, "a": 0.061, "c": 0.118}, "volume_above_measured_percent": 5.5, "magnetic_order": "antiferromagnetic"}, {"method": "vdW-DF3-opt2", "program": "VASP 6.6.1", "values": {"volume": 31.41, "a": 3.57, "c": 5.691}, "minus_measured": {"volume": -1.7, "a": -0.066, "c": -0.092}, "volume_above_measured_percent": -5.1, "magnetic_order": "antiferromagnetic"}], "meta-GGAs": [{"method": "LAK", "program": "VASP 6.6.1", "values": {"volume": 35.77, "a": 3.708, "c": 6.008}, "minus_measured": {"volume": 2.66, "a": 0.072, "c": 0.225}, "volume_above_measured_percent": 8.0, "magnetic_order": "ferromagnetic"}, {"method": "r²SCAN", "program": "our DFT code", "values": {"volume": 33.88, "a": 3.639, "c": 5.908}, "minus_measured": {"volume": 0.77, "a": 0.003, "c": 0.125}, "volume_above_measured_percent": 2.4, "magnetic_order": "ferromagnetic", "vCPU_hours": 1.1, "longest_run": "Our DFT code, r²SCAN single point (4 atoms, 504 k-points, spin-polarised, light settings): 88 s on 4 vCPUs (Intel Xeon)"}, {"method": "r²SCAN", "program": "VASP 6.6.1", "values": {"volume": 33.95, "a": 3.641, "c": 5.915}, "minus_measured": {"volume": 0.84, "a": 0.005, "c": 0.132}, "volume_above_measured_percent": 2.6, "magnetic_order": "ferromagnetic"}, {"method": "r²SCAN+D3", "program": "our DFT code", "values": {"volume": 32.98, "a": 3.608, "c": 5.851}, "minus_measured": {"volume": -0.13, "a": -0.028, "c": 0.068}, "volume_above_measured_percent": -0.4, "magnetic_order": "ferromagnetic", "vCPU_hours": 0.92, "longest_run": "Our DFT code, r²SCAN+D3 single point (4 atoms, 576 k-points, spin-polarised, light settings): 1.7 min on 4 vCPUs (Intel Xeon)"}, {"method": "r²SCAN+D4", "program": "our DFT code", "values": {"volume": 33.53, "a": 3.627, "c": 5.886}, "minus_measured": {"volume": 0.42, "a": -0.009, "c": 0.103}, "volume_above_measured_percent": 1.3, "magnetic_order": "ferromagnetic", "vCPU_hours": 1.1, "longest_run": "Our DFT code, r²SCAN+D4 relaxation (4 atoms, 1,944 k-points, spin-polarised, 4 steps): 88 s on 16 vCPUs (Intel Xeon)"}, {"method": "r²SCAN+rVV10", "program": "our DFT code", "values": {"volume": 33.2, "a": 3.616, "c": 5.864}, "minus_measured": {"volume": 0.09, "a": -0.02, "c": 0.081}, "volume_above_measured_percent": 0.3, "magnetic_order": "ferromagnetic", "vCPU_hours": 1.1, "longest_run": "Our DFT code, r²SCAN+rVV10 single point (4 atoms, 504 k-points, spin-polarised, light settings): 57 s on 4 vCPUs (Intel Xeon)"}, {"method": "r²SCAN, at 300 K with vibrations", "program": "Our DFT code; the learned potential PET-OMat", "structure_from": "r²SCAN", "calculation": "quasi-harmonic phonons", "magnetic_order_of_its_ground_state": "ferromagnetic", "notes": ["Learned potentials only chose its wavevectors and screened its stability."], "values": {"volume": 34.21}, "details": {"volume": "and 33.88 without them"}, "minus_measured": {"volume": 1.1}, "vCPU_hours": 33, "longest_run": "Our DFT code, r²SCAN single point (12 atoms, 96 k-points, spin-polarised): 5.3 min on 16 vCPUs (Intel Xeon)"}], "hybrid functionals": [{"method": "B3LYP", "program": "our DFT code", "values": {"volume": 35.22, "a": 3.693, "c": 5.962}, "minus_measured": {"volume": 2.11, "a": 0.057, "c": 0.179}, "volume_above_measured_percent": 6.4, "magnetic_order": "ferromagnetic", "vCPU_hours": 9.6, "longest_run": "Our DFT code, B3LYP relaxation (4 atoms, 484 k-points, spin-polarised, 4 steps): 13 min on 16 vCPUs (AMD EPYC)"}, {"method": "HSE06", "program": "our DFT code", "values": {"volume": 34.75, "a": 3.674, "c": 5.945}, "minus_measured": {"volume": 1.64, "a": 0.038, "c": 0.162}, "volume_above_measured_percent": 5.0, "magnetic_order": "ferromagnetic, undecided", "vCPU_hours": 8.5, "longest_run": "Our DFT code, HSE06 relaxation (4 atoms, 484 k-points, spin-polarised, 4 steps): 8.7 min on 16 vCPUs (AMD EPYC)"}, {"method": "HSE06+D3", "program": "our DFT code", "values": {"volume": 31.82, "a": 3.57, "c": 5.767}, "minus_measured": {"volume": -1.29, "a": -0.066, "c": -0.016}, "volume_above_measured_percent": -3.9, "magnetic_order": "ferromagnetic, undecided", "vCPU_hours": 9.1, "longest_run": "Our DFT code, HSE06+D3 relaxation (4 atoms, 484 k-points, spin-polarised, 4 steps): 13 min on 16 vCPUs (AMD EPYC)"}, {"method": "HSEsol", "program": "our DFT code", "values": {"volume": 33.27, "a": 3.624, "c": 5.852}, "minus_measured": {"volume": 0.16, "a": -0.012, "c": 0.069}, "volume_above_measured_percent": 0.5, "magnetic_order": "ferromagnetic", "vCPU_hours": 10.0, "longest_run": "Our DFT code, HSEsol relaxation (4 atoms, 484 k-points, spin-polarised, 3 steps): 10 min on 16 vCPUs (Intel Xeon)"}, {"method": "PBE0", "program": "our DFT code", "values": {"volume": 34.87, "a": 3.676, "c": 5.96}, "minus_measured": {"volume": 1.76, "a": 0.04, "c": 0.177}, "volume_above_measured_percent": 5.3, "magnetic_order": "ferromagnetic, undecided", "vCPU_hours": 14, "longest_run": "Our DFT code, PBE0 relaxation (4 atoms, 484 k-points, spin-polarised, 4 steps): 18 min on 16 vCPUs (AMD EPYC)"}, {"method": "r²SCAN0", "program": "our DFT code", "values": {"volume": 35.33, "a": 3.671, "c": 6.056}, "minus_measured": {"volume": 2.22, "a": 0.035, "c": 0.273}, "volume_above_measured_percent": 6.7, "magnetic_order": "ferrimagnetic, undecided", "vCPU_hours": 15, "longest_run": "Our DFT code, r²SCAN0 relaxation (4 atoms, 484 k-points, spin-polarised, 5 steps): 25 min on 16 vCPUs (Intel Xeon)"}, {"method": "r²SCANh", "program": "our DFT code", "values": {"volume": 34.42, "a": 3.654, "c": 5.956}, "minus_measured": {"volume": 1.31, "a": 0.018, "c": 0.173}, "volume_above_measured_percent": 4.0, "magnetic_order": "ferromagnetic, undecided", "vCPU_hours": 8.6, "longest_run": "Our DFT code, r²SCANh relaxation (4 atoms, 484 k-points, spin-polarised, 3 steps): 8.3 min on 16 vCPUs (AMD EPYC)"}]}, "without_a_value": [{"methods": ["SCAN in VASP"], "why": "Our set-up doesn't run it."}, {"methods": ["revTPSS in VASP"], "why": "Our set-up doesn't run it."}, {"methods": ["MS2 in VASP"], "why": "Our set-up doesn't run it."}, {"methods": ["OFR2 in VASP"], "why": "Our set-up doesn't run it."}, {"methods": ["AFQMC on the volume, on r²SCAN in our DFT code"], "why": "Our set-up doesn't run it: AFQMC isn't set up for Gd, for want of an atomic dataset with which its Hartree–Fock and RPA parts are known to be sound."}]}